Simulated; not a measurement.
{"formula": "LuPd3", "space_group": "Pm-3m", "property": "cell", "units": {"volume": "Å³ per atom", "a": "Å"}, "notes": ["The measured volume is a single paper's, mostly at room temperature, and other papers' can differ from it by 1 or 2%.", "A calculated cell leaves out zero-point and thermal expansion, unless its method names them.", "The starting structure is a measured one from the Crystallography Open Database, with 4 atoms in the primitive cell.", "A method without structure_from relaxed the crystal itself. Its time sums all of its runs on this crystal, with any search of magnetic orders. A method with structure_from starts from that ground state, whose runs its time leaves out, and so does one with relaxed_again_from, which then relaxes the crystal by its own method. Runs on elements and free atoms, which many crystals share, are mostly left out too. Machines differ, so like runs' times can differ severalfold. K-points are counted before symmetry."], "measured": [{"quantity": "volume", "value": 16.35, "conditions": "at an unlisted temperature", "source": "Erdmann and Keller, Journal of Solid State Chemistry 7, 40, 1973; COD 1523562"}, {"quantity": "a", "value": 4.029, "conditions": "at an unlisted temperature", "source": "Erdmann and Keller, Journal of Solid State Chemistry 7, 40, 1973; COD 1523562"}], "calculated": {"learned potentials": [{"method": "MACE-MPA-0 (a learned potential that was trained on PBE), at its own relaxed structure and not DFT's", "program": "UPET 0.3.1; MACE 0.3.16; ASE 3.30", "calculation": "a look by learned potentials", "values": {"volume": 17.35}, "minus_measured": {"volume": 1.0}, "vCPU_hours": 0.2, "longest_run": "The learned potentials MACE-MPA-0, PET-MAD, PET-OMat and PET-OMATPES, relaxation in each (2 atoms): 32 s on 4 vCPUs (AMD EPYC)", "time_is_shared_with": ["PET-MAD", "PET-OMATPES", "PET-OMat"]}, {"method": "PET-MAD (a learned potential that was trained on r²SCAN), at its own relaxed structure and not DFT's", "program": "UPET 0.3.1; MACE 0.3.16; ASE 3.30", "calculation": "a look by learned potentials", "values": {"volume": 16.63}, "minus_measured": {"volume": 0.28}, "vCPU_hours": 0.2, "longest_run": "The learned potentials MACE-MPA-0, PET-MAD, PET-OMat and PET-OMATPES, relaxation in each (2 atoms): 32 s on 4 vCPUs (AMD EPYC)", "time_is_shared_with": ["PET-OMATPES", "PET-OMat", "MACE-MPA-0"]}, {"method": "PET-OMat (a learned potential that was trained on PBE), at its own relaxed structure and not DFT's", "program": "UPET 0.3.1; MACE 0.3.16; ASE 3.30", "calculation": "a look by learned potentials", "values": {"volume": 16.93}, "minus_measured": {"volume": 0.58}, "vCPU_hours": 0.2, "longest_run": "The learned potentials MACE-MPA-0, PET-MAD, PET-OMat and PET-OMATPES, relaxation in each (2 atoms): 32 s on 4 vCPUs (AMD EPYC)", "time_is_shared_with": ["PET-MAD", "PET-OMATPES", "MACE-MPA-0"]}, {"method": "PET-OMATPES (a learned potential that was trained on r²SCAN), at its own relaxed structure and not DFT's", "program": "UPET 0.3.1; MACE 0.3.16; ASE 3.30", "calculation": "a look by learned potentials", "values": {"volume": 16.53}, "minus_measured": {"volume": 0.18}, "vCPU_hours": 0.2, "longest_run": "The learned potentials MACE-MPA-0, PET-MAD, PET-OMat and PET-OMATPES, relaxation in each (2 atoms): 32 s on 4 vCPUs (AMD EPYC)", "time_is_shared_with": ["PET-MAD", "PET-OMat", "MACE-MPA-0"]}], "the local density approximation": [{"method": "LDA", "program": "our DFT code", "values": {"volume": 15.69, "a": 3.974}, "minus_measured": {"volume": -0.66, "a": -0.055}, "volume_above_measured_percent": -4.0, "vCPU_hours": 0.036, "longest_run": "Our DFT code, LDA relaxation (4 atoms, 3,456 k-points, 4 steps): 11 s on 4 vCPUs (AMD EPYC)"}], "GGAs": [{"method": "AM05", "program": "VASP 6.6.1", "values": {"volume": 16.22, "a": 4.018}, "minus_measured": {"volume": -0.13, "a": -0.011}, "volume_above_measured_percent": -0.8}, {"method": "BLYP", "program": "our DFT code", "values": {"volume": 18.06, "a": 4.164}, "minus_measured": {"volume": 1.71, "a": 0.135}, "volume_above_measured_percent": 10.4, "vCPU_hours": 0.032, "longest_run": "Our DFT code, BLYP relaxation (4 atoms, 2,916 k-points, 4 steps): 7 s on 4 vCPUs (AMD EPYC)"}, {"method": "PBE", "program": "VASP 6.6.1", "values": {"volume": 17.12, "a": 4.091}, "minus_measured": {"volume": 0.77, "a": 0.062}, "volume_above_measured_percent": 4.7}, {"method": "PBE", "program": "our DFT code", "values": {"volume": 17.09, "a": 4.089}, "minus_measured": {"volume": 0.74, "a": 0.06}, "volume_above_measured_percent": 4.5, "vCPU_hours": 0.032, "longest_run": "Our DFT code, PBE relaxation (4 atoms, 3,456 k-points, 4 steps): 8 s on 4 vCPUs (AMD EPYC)"}, {"method": "PBEsol", "program": "our DFT code", "values": {"volume": 16.21, "a": 4.018}, "minus_measured": {"volume": -0.14, "a": -0.011}, "volume_above_measured_percent": -0.9, "vCPU_hours": 0.038, "longest_run": "Our DFT code, PBEsol relaxation (4 atoms, 3,456 k-points, 5 steps): 10 s on 4 vCPUs (AMD EPYC)"}, {"method": "PBEsol", "program": "VASP 6.6.1", "values": {"volume": 16.25, "a": 4.021}, "minus_measured": {"volume": -0.1, "a": -0.008}, "volume_above_measured_percent": -0.6}, {"method": "revPBE", "program": "our DFT code", "values": {"volume": 17.47, "a": 4.119}, "minus_measured": {"volume": 1.12, "a": 0.09}, "volume_above_measured_percent": 6.8, "vCPU_hours": 0.033, "longest_run": "Our DFT code, revPBE relaxation (4 atoms, 3,456 k-points, 4 steps): 8 s on 4 vCPUs (AMD EPYC)"}, {"method": "RPBE", "program": "our DFT code", "values": {"volume": 17.63, "a": 4.131}, "minus_measured": {"volume": 1.28, "a": 0.102}, "volume_above_measured_percent": 7.8, "vCPU_hours": 0.039, "longest_run": "Our DFT code, RPBE relaxation (4 atoms, 3,456 k-points, 4 steps): 11 s on 4 vCPUs (AMD EPYC)"}], "GGAs with dispersion forces": [{"method": "BEEF-vdW", "program": "VASP 6.6.1", "values": {"volume": 17.52, "a": 4.123}, "minus_measured": {"volume": 1.17, "a": 0.094}, "volume_above_measured_percent": 7.2}, {"method": "optB86b-vdW", "program": "VASP 6.6.1", "values": {"volume": 16.58, "a": 4.048}, "minus_measured": {"volume": 0.23, "a": 0.019}, "volume_above_measured_percent": 1.4}, {"method": "optB88-vdW", "program": "VASP 6.6.1", "values": {"volume": 16.95, "a": 4.077}, "minus_measured": {"volume": 0.6, "a": 0.048}, "volume_above_measured_percent": 3.6}, {"method": "PBE+D3", "program": "our DFT code", "values": {"volume": 16.39, "a": 4.032}, "minus_measured": {"volume": 0.04, "a": 0.003}, "volume_above_measured_percent": 0.2, "vCPU_hours": 0.036, "longest_run": "Our DFT code, PBE+D3 relaxation (4 atoms, 3,456 k-points, 4 steps): 11 s on 4 vCPUs (AMD EPYC)"}, {"method": "rev-vdW-DF2", "program": "VASP 6.6.1", "values": {"volume": 16.66, "a": 4.054}, "minus_measured": {"volume": 0.31, "a": 0.025}, "volume_above_measured_percent": 1.9}, {"method": "revPBE+D3", "program": "our DFT code", "values": {"volume": 16.12, "a": 4.01}, "minus_measured": {"volume": -0.23, "a": -0.019}, "volume_above_measured_percent": -1.4, "vCPU_hours": 0.038, "longest_run": "Our DFT code, revPBE+D3 relaxation (4 atoms, 3,456 k-points, 4 steps): 11 s on 4 vCPUs (AMD EPYC)"}, {"method": "rVV10", "program": "VASP 6.6.1", "values": {"volume": 17.44, "a": 4.117}, "minus_measured": {"volume": 1.09, "a": 0.088}, "volume_above_measured_percent": 6.7}, {"method": "vdW-DF-cx", "program": "VASP 6.6.1", "values": {"volume": 16.31, "a": 4.025}, "minus_measured": {"volume": -0.04, "a": -0.004}, "volume_above_measured_percent": -0.3}, {"method": "vdW-DF2", "program": "VASP 6.6.1", "values": {"volume": 18.7, "a": 4.213}, "minus_measured": {"volume": 2.35, "a": 0.184}, "volume_above_measured_percent": 14.4}, {"method": "vdW-DF3-opt2", "program": "VASP 6.6.1", "values": {"volume": 16.59, "a": 4.048}, "minus_measured": {"volume": 0.24, "a": 0.019}, "volume_above_measured_percent": 1.5}], "meta-GGAs": [{"method": "LAK", "program": "VASP 6.6.1", "values": {"volume": 17.8, "a": 4.145}, "minus_measured": {"volume": 1.45, "a": 0.116}, "volume_above_measured_percent": 8.9}, {"method": "MS2", "program": "VASP 6.6.1", "values": {"volume": 16.35, "a": 4.029}, "minus_measured": {"volume": 0.0, "a": 0.0}, "volume_above_measured_percent": 0.0}, {"method": "OFR2", "program": "VASP 6.6.1", "values": {"volume": 16.32, "a": 4.026}, "minus_measured": {"volume": -0.03, "a": -0.003}, "volume_above_measured_percent": -0.2}, {"method": "r²SCAN", "program": "our DFT code", "values": {"volume": 16.6, "a": 4.049}, "minus_measured": {"volume": 0.25, "a": 0.02}, "volume_above_measured_percent": 1.5, "vCPU_hours": 0.039, "longest_run": "Our DFT code, r²SCAN relaxation (4 atoms, 3,456 k-points, 4 steps): 13 s on 4 vCPUs (AMD EPYC)"}, {"method": "r²SCAN", "program": "VASP 6.6.1", "values": {"volume": 16.67, "a": 4.055}, "minus_measured": {"volume": 0.32, "a": 0.026}, "volume_above_measured_percent": 1.9}, {"method": "r²SCAN", "program": "ABINIT 10.8.3", "values": {"volume": 16.85, "a": 4.069}, "minus_measured": {"volume": 0.5, "a": 0.04}, "volume_above_measured_percent": 3.0}, {"method": "r²SCAN+D3", "program": "our DFT code", "values": {"volume": 16.29, "a": 4.024}, "minus_measured": {"volume": -0.06, "a": -0.005}, "volume_above_measured_percent": -0.4, "vCPU_hours": 0.039, "longest_run": "Our DFT code, r²SCAN+D3 relaxation (4 atoms, 3,456 k-points, 4 steps): 9 s on 4 vCPUs (AMD EPYC)"}, {"method": "r²SCAN+D4", "program": "our DFT code", "values": {"volume": 16.47, "a": 4.039}, "minus_measured": {"volume": 0.12, "a": 0.01}, "volume_above_measured_percent": 0.7, "vCPU_hours": 0.037, "longest_run": "Our DFT code, r²SCAN+D4 relaxation (4 atoms, 3,456 k-points, 2 steps): 7 s on 4 vCPUs (AMD EPYC)"}, {"method": "r²SCAN+rVV10", "program": "our DFT code", "values": {"volume": 16.35, "a": 4.029}, "minus_measured": {"volume": 0.0, "a": 0.0}, "volume_above_measured_percent": 0.0, "vCPU_hours": 0.053, "longest_run": "Our DFT code, r²SCAN+rVV10 single point with band energies (4 atoms, 686 k-points, bands at 140 k-points): 6 s on 4 vCPUs (AMD EPYC)"}, {"method": "SCAN", "program": "VASP 6.6.1", "values": {"volume": 16.34, "a": 4.028}, "minus_measured": {"volume": -0.01, "a": -0.001}, "volume_above_measured_percent": -0.1}], "hybrid functionals": [{"method": "B3LYP", "program": "our DFT code", "values": {"volume": 17.6, "a": 4.129}, "minus_measured": {"volume": 1.25, "a": 0.1}, "volume_above_measured_percent": 7.6, "vCPU_hours": 1.5, "longest_run": "Our DFT code, B3LYP single point (4 atoms, 500 k-points, spin-polarised): 1.8 min on 16 vCPUs (AMD EPYC)"}, {"method": "HSE06", "program": "our DFT code", "values": {"volume": 16.77, "a": 4.064}, "minus_measured": {"volume": 0.42, "a": 0.035}, "volume_above_measured_percent": 2.6, "vCPU_hours": 1.0, "longest_run": "Our DFT code, HSE06 single point (4 atoms, 500 k-points, spin-polarised): 74 s on 16 vCPUs (Intel Xeon)"}, {"method": "HSE06", "program": "VASP 6.6.1", "values": {"volume": 16.8, "a": 4.066}, "minus_measured": {"volume": 0.45, "a": 0.037}, "volume_above_measured_percent": 2.8}, {"method": "HSE06+D3", "program": "our DFT code", "values": {"volume": 15.87, "a": 3.989}, "minus_measured": {"volume": -0.48, "a": -0.04}, "volume_above_measured_percent": -2.9, "vCPU_hours": 1.2, "longest_run": "Our DFT code, HSE06+D3 relaxation (4 atoms, 500 k-points, 5 steps): 1.7 min on 16 vCPUs (AMD EPYC)"}, {"method": "HSEsol", "program": "our DFT code", "values": {"volume": 16.2, "a": 4.016}, "minus_measured": {"volume": -0.15, "a": -0.013}, "volume_above_measured_percent": -0.9, "vCPU_hours": 0.92, "longest_run": "Our DFT code, HSEsol relaxation (4 atoms, 500 k-points, 5 steps): 84 s on 16 vCPUs (AMD EPYC)"}, {"method": "PBE0", "program": "our DFT code", "values": {"volume": 16.79, "a": 4.065}, "minus_measured": {"volume": 0.44, "a": 0.036}, "volume_above_measured_percent": 2.7, "vCPU_hours": 1.6, "longest_run": "Our DFT code, PBE0 single point (4 atoms, 500 k-points, spin-polarised): 2.5 min on 16 vCPUs (Intel Xeon)"}, {"method": "r²SCAN0", "program": "our DFT code", "values": {"volume": 16.5, "a": 4.041}, "minus_measured": {"volume": 0.15, "a": 0.012}, "volume_above_measured_percent": 0.9, "vCPU_hours": 0.9, "longest_run": "Our DFT code, r²SCAN0 relaxation (4 atoms, 500 k-points, 4 steps): 73 s on 16 vCPUs (AMD EPYC)"}, {"method": "r²SCANh", "program": "our DFT code", "values": {"volume": 16.55, "a": 4.046}, "minus_measured": {"volume": 0.2, "a": 0.017}, "volume_above_measured_percent": 1.2, "vCPU_hours": 0.88, "longest_run": "Our DFT code, r²SCANh relaxation (4 atoms, 500 k-points, 4 steps): 72 s on 16 vCPUs (AMD EPYC)"}]}, "without_a_value": [{"methods": ["revTPSS in VASP"], "why": "Our set-up doesn't run it."}, {"methods": ["r²SCAN-L in VASP"], "why": "Our set-up doesn't run it."}]}